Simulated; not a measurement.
{"formula": "ZrSe3", "space_group": "P2_1/m", "property": "cell", "units": {"volume": "Å³ per atom", "a": "Å", "b": "Å", "c": "Å", "β": "degrees"}, "notes": ["The measured volume is a single paper's, mostly at room temperature, and other papers' can differ from it by 1 or 2%.", "A calculated cell leaves out zero-point and thermal expansion, unless its method names them.", "The starting structure is a measured one from the Crystallography Open Database, with 8 atoms in the primitive cell.", "The measured cell has been carried to the calculated one's setting, which needn't be its paper's.", "A method without structure_from relaxed the crystal itself. Its time sums all of its runs on this crystal, with any search of magnetic orders. A method with structure_from starts from that ground state, whose runs its time leaves out, and so does one with relaxed_again_from, which then relaxes the crystal by its own method. Runs on elements and free atoms, which many crystals share, are mostly left out too. Machines differ, so like runs' times can differ severalfold. K-points are counted before symmetry."], "caution": "Some of these results are doubtful; see the notes after them.", "measured": [{"quantity": "volume", "value": 23.89, "conditions": "at an unlisted temperature", "source": "Naturwissenschaften 45, 416, 1958; COD 1538873"}, {"quantity": "a", "value": 5.41, "conditions": "at an unlisted temperature", "source": "Naturwissenschaften 45, 416, 1958; COD 1538873"}, {"quantity": "b", "value": 3.77, "conditions": "at an unlisted temperature", "source": "Naturwissenschaften 45, 416, 1958; COD 1538873"}, {"quantity": "c", "value": 9.45, "conditions": "at an unlisted temperature", "source": "Naturwissenschaften 45, 416, 1958; COD 1538873"}, {"quantity": "β", "value": 97.5, "conditions": "at an unlisted temperature", "source": "Naturwissenschaften 45, 416, 1958; COD 1538873"}], "calculated": {"the local density approximation": [{"method": "LDA", "program": "our DFT code", "values": {"volume": 22.31, "a": 5.274, "b": 3.683, "c": 9.257, "β": 96.96}, "minus_measured": {"volume": -1.58, "a": -0.136, "b": -0.087, "c": -0.193, "β": -0.54}, "volume_above_measured_percent": -6.6, "vCPU_hours": 0.57, "longest_run": "Our DFT code, LDA relaxation (8 atoms, 120 k-points, 11 steps): 1.7 min on 4 vCPUs (Intel Xeon)"}], "GGAs": [{"method": "BLYP", "program": "our DFT code", "caution": "Some of these results are doubtful; see the notes after them.", "values": {"volume": 43.43}, "minus_measured": {"volume": 19.54}, "volume_above_measured_percent": 81.8, "vCPU_hours": 1.1, "longest_run": "Our DFT code, BLYP relaxation (8 atoms, 96 k-points, 27 steps): 8.2 min on 4 vCPUs (Intel Xeon)", "notes_on_the_results": {"notes": ["Its relaxation moved far from the starting structure, so its bonding may differ from the real crystal's."]}}, {"method": "PBE", "program": "VASP 6.6.1", "values": {"volume": 26.57, "a": 5.482, "b": 3.781, "c": 10.33, "β": 96.9}, "minus_measured": {"volume": 2.68, "a": 0.072, "b": 0.011, "c": 0.88, "β": -0.6}, "volume_above_measured_percent": 11.2}, {"method": "PBE", "program": "our DFT code", "values": {"volume": 26.55, "a": 5.484, "b": 3.78, "c": 10.306, "β": 96.09}, "minus_measured": {"volume": 2.66, "a": 0.074, "b": 0.01, "c": 0.856, "β": -1.41}, "volume_above_measured_percent": 11.2, "vCPU_hours": 0.3, "longest_run": "Our DFT code, PBE relaxation (8 atoms, 96 k-points, 10 steps): 1.9 min on 4 vCPUs (Intel Xeon)"}, {"method": "PBEsol", "program": "our DFT code", "values": {"volume": 23.45, "a": 5.35, "b": 3.721, "c": 9.501, "β": 97.33}, "minus_measured": {"volume": -0.44, "a": -0.06, "b": -0.049, "c": 0.051, "β": -0.17}, "volume_above_measured_percent": -1.8, "vCPU_hours": 0.49, "longest_run": "Our DFT code, PBEsol relaxation (8 atoms, 96 k-points, 9 steps): 94 s on 4 vCPUs (Intel Xeon)"}, {"method": "PBEsol", "program": "VASP 6.6.1", "values": {"volume": 23.42, "a": 5.345, "b": 3.72, "c": 9.497, "β": 97.17}, "minus_measured": {"volume": -0.47, "a": -0.065, "b": -0.05, "c": 0.047, "β": -0.33}, "volume_above_measured_percent": -1.9}, {"method": "revPBE", "program": "our DFT code", "caution": "Some of these results are doubtful; see the notes after them.", "values": {"volume": 32.3, "a": 5.562, "b": 3.805, "c": 12.209, "β": 90.3}, "minus_measured": {"volume": 8.41, "a": 0.152, "b": 0.035, "c": 2.759, "β": -7.2}, "volume_above_measured_percent": 35.2, "vCPU_hours": 0.79, "longest_run": "Our DFT code, revPBE relaxation (8 atoms, 96 k-points, 23 steps): 6.3 min on 4 vCPUs (Intel Xeon)", "notes_on_the_results": {"notes": ["Its relaxed structure has space group Pmmn, to within 0.1 Å."]}}, {"method": "RPBE", "program": "our DFT code", "caution": "Some of these results are doubtful; see the notes after them.", "values": {"volume": 30.47}, "minus_measured": {"volume": 6.58}, "volume_above_measured_percent": 27.6, "vCPU_hours": 0.68, "longest_run": "Our DFT code, RPBE relaxation (8 atoms, 96 k-points, 18 steps): 4.5 min on 4 vCPUs (Intel Xeon)", "notes_on_the_results": {"notes": ["Its relaxed structure has space group Pmmn."]}}], "GGAs with dispersion forces": [{"method": "BEEF-vdW", "program": "VASP 6.6.1", "values": {"volume": 26.07, "a": 5.554, "b": 3.79, "c": 9.983, "β": 96.97}, "minus_measured": {"volume": 2.18, "a": 0.144, "b": 0.02, "c": 0.533, "β": -0.53}, "volume_above_measured_percent": 9.1}, {"method": "optB86b-vdW", "program": "VASP 6.6.1", "values": {"volume": 23.83, "a": 5.42, "b": 3.747, "c": 9.465, "β": 97.42}, "minus_measured": {"volume": -0.06, "a": 0.01, "b": -0.023, "c": 0.015, "β": -0.08}, "volume_above_measured_percent": -0.2}, {"method": "optB88-vdW", "program": "VASP 6.6.1", "values": {"volume": 24.42, "a": 5.467, "b": 3.775, "c": 9.545, "β": 97.3}, "minus_measured": {"volume": 0.53, "a": 0.057, "b": 0.005, "c": 0.095, "β": -0.2}, "volume_above_measured_percent": 2.3}, {"method": "PBE+D3", "program": "our DFT code", "values": {"volume": 23.1, "a": 5.355, "b": 3.725, "c": 9.343, "β": 97.37}, "minus_measured": {"volume": -0.79, "a": -0.055, "b": -0.045, "c": -0.107, "β": -0.13}, "volume_above_measured_percent": -3.3, "vCPU_hours": 0.54, "longest_run": "Our DFT code, PBE+D3 relaxation (8 atoms, 96 k-points, 9 steps): 79 s on 4 vCPUs (Intel Xeon)"}, {"method": "rev-vdW-DF2", "program": "VASP 6.6.1", "values": {"volume": 23.85, "a": 5.421, "b": 3.75, "c": 9.464, "β": 97.38}, "minus_measured": {"volume": -0.04, "a": 0.011, "b": -0.02, "c": 0.014, "β": -0.12}, "volume_above_measured_percent": -0.1}, {"method": "revPBE+D3", "program": "our DFT code", "values": {"volume": 22.22, "a": 5.296, "b": 3.69, "c": 9.171, "β": 97.35}, "minus_measured": {"volume": -1.67, "a": -0.114, "b": -0.08, "c": -0.279, "β": -0.15}, "volume_above_measured_percent": -7.0, "vCPU_hours": 0.62, "longest_run": "Our DFT code, revPBE+D3 relaxation (8 atoms, 96 k-points, 12 steps): 99 s on 4 vCPUs (Intel Xeon)"}, {"method": "rVV10", "program": "VASP 6.6.1", "values": {"volume": 24.91, "a": 5.51, "b": 3.81, "c": 9.567, "β": 97.09}, "minus_measured": {"volume": 1.02, "a": 0.1, "b": 0.04, "c": 0.117, "β": -0.41}, "volume_above_measured_percent": 4.3}, {"method": "vdW-DF-cx", "program": "VASP 6.6.1", "values": {"volume": 23.29, "a": 5.376, "b": 3.725, "c": 9.38, "β": 97.26}, "minus_measured": {"volume": -0.6, "a": -0.034, "b": -0.045, "c": -0.07, "β": -0.24}, "volume_above_measured_percent": -2.5}, {"method": "vdW-DF2", "program": "VASP 6.6.1", "values": {"volume": 27.1, "a": 5.681, "b": 3.886, "c": 9.892, "β": 96.97}, "minus_measured": {"volume": 3.21, "a": 0.271, "b": 0.116, "c": 0.442, "β": -0.53}, "volume_above_measured_percent": 13.4}, {"method": "vdW-DF3-opt2", "program": "VASP 6.6.1", "values": {"volume": 23.61, "a": 5.404, "b": 3.743, "c": 9.417, "β": 97.36}, "minus_measured": {"volume": -0.28, "a": -0.006, "b": -0.027, "c": -0.033, "β": -0.14}, "volume_above_measured_percent": -1.1}], "meta-GGAs": [{"method": "LAK", "program": "VASP 6.6.1", "values": {"volume": 26.02, "a": 5.59, "b": 3.828, "c": 9.816, "β": 97.61}, "minus_measured": {"volume": 2.13, "a": 0.18, "b": 0.058, "c": 0.366, "β": 0.11}, "volume_above_measured_percent": 8.9}, {"method": "MS2", "program": "VASP 6.6.1", "values": {"volume": 24.72, "a": 5.41, "b": 3.762, "c": 9.8, "β": 97.59}, "minus_measured": {"volume": 0.83, "a": 0.0, "b": -0.008, "c": 0.35, "β": 0.09}, "volume_above_measured_percent": 3.5}, {"method": "OFR2", "program": "VASP 6.6.1", "values": {"volume": 24.14, "a": 5.404, "b": 3.747, "c": 9.586, "β": 95.67}, "minus_measured": {"volume": 0.25, "a": -0.006, "b": -0.023, "c": 0.136, "β": -1.83}, "volume_above_measured_percent": 1.1}, {"method": "revTPSS", "program": "VASP 6.6.1", "values": {"volume": 24.61, "a": 5.437, "b": 3.746, "c": 9.748, "β": 97.33}, "minus_measured": {"volume": 0.72, "a": 0.027, "b": -0.024, "c": 0.298, "β": -0.17}, "volume_above_measured_percent": 3.0}, {"method": "r²SCAN", "program": "our DFT code", "values": {"volume": 25.03, "a": 5.485, "b": 3.78, "c": 9.747, "β": 97.59}, "minus_measured": {"volume": 1.14, "a": 0.075, "b": 0.01, "c": 0.297, "β": 0.09}, "volume_above_measured_percent": 4.8, "vCPU_hours": 0.2, "longest_run": "Our DFT code, r²SCAN single point (8 atoms, 256 k-points): 31 s on 4 vCPUs (Intel Xeon)"}, {"method": "r²SCAN", "program": "VASP 6.6.1", "values": {"volume": 25.01, "a": 5.483, "b": 3.779, "c": 9.744, "β": 97.67}, "minus_measured": {"volume": 1.12, "a": 0.073, "b": 0.009, "c": 0.294, "β": 0.17}, "volume_above_measured_percent": 4.7}, {"method": "r²SCAN", "program": "ABINIT 10.8.3", "values": {"volume": 24.98, "a": 5.481, "b": 3.777, "c": 9.739, "β": 97.59}, "minus_measured": {"volume": 1.09, "a": 0.071, "b": 0.007, "c": 0.289, "β": 0.09}, "volume_above_measured_percent": 4.6}, {"method": "r²SCAN+D3", "program": "our DFT code", "values": {"volume": 23.97, "a": 5.429, "b": 3.759, "c": 9.479, "β": 97.48}, "minus_measured": {"volume": 0.08, "a": 0.019, "b": -0.011, "c": 0.029, "β": -0.02}, "volume_above_measured_percent": 0.4, "vCPU_hours": 0.3, "longest_run": "Our DFT code, r²SCAN+D3 single point (8 atoms, 48 k-points, spin-polarised): 42 s on 4 vCPUs (Intel Xeon)"}, {"method": "r²SCAN+D4", "program": "our DFT code", "values": {"volume": 24.36, "a": 5.451, "b": 3.768, "c": 9.57, "β": 97.51}, "minus_measured": {"volume": 0.47, "a": 0.041, "b": -0.002, "c": 0.12, "β": 0.01}, "volume_above_measured_percent": 2.0, "vCPU_hours": 0.51, "longest_run": "Our DFT code, r²SCAN+D4 relaxation (8 atoms, 96 k-points, 8 steps): 54 s on 16 vCPUs (Intel Xeon)"}, {"method": "r²SCAN+rVV10", "program": "our DFT code", "values": {"volume": 24.07, "a": 5.438, "b": 3.762, "c": 9.494, "β": 97.56}, "minus_measured": {"volume": 0.18, "a": 0.028, "b": -0.008, "c": 0.044, "β": 0.06}, "volume_above_measured_percent": 0.8, "vCPU_hours": 0.27, "longest_run": "Our DFT code, r²SCAN+rVV10 single point (8 atoms, 256 k-points): 30 s on 4 vCPUs (Intel Xeon)"}, {"method": "r²SCAN-L", "program": "VASP 6.6.1", "values": {"volume": 24.99, "a": 5.494, "b": 3.776, "c": 9.729, "β": 97.8}, "minus_measured": {"volume": 1.1, "a": 0.084, "b": 0.006, "c": 0.279, "β": 0.3}, "volume_above_measured_percent": 4.6}, {"method": "SCAN", "program": "VASP 6.6.1", "values": {"volume": 24.7, "a": 5.451, "b": 3.774, "c": 9.695, "β": 97.73}, "minus_measured": {"volume": 0.81, "a": 0.041, "b": 0.004, "c": 0.245, "β": 0.23}, "volume_above_measured_percent": 3.4}], "hybrid functionals": [{"method": "B3LYP", "program": "our DFT code", "caution": "Some of these results are doubtful; see the notes after them.", "values": {"volume": 38.31}, "minus_measured": {"volume": 14.42}, "volume_above_measured_percent": 60.4, "vCPU_hours": 3.2, "longest_run": "Our DFT code, B3LYP relaxation (8 atoms, 40 k-points, 19 steps): 9.1 min on 16 vCPUs (Intel Xeon)", "notes_on_the_results": {"notes": ["Its relaxation moved far from the starting structure, so its bonding may differ from the real crystal's."]}}, {"method": "HSE06", "program": "our DFT code", "values": {"volume": 25.79, "a": 5.475, "b": 3.761, "c": 10.097, "β": 97.01}, "minus_measured": {"volume": 1.9, "a": 0.065, "b": -0.009, "c": 0.647, "β": -0.49}, "volume_above_measured_percent": 8.0, "vCPU_hours": 0.59, "longest_run": "Our DFT code, HSE06 relaxation (8 atoms, 40 k-points, 8 steps): 48 s on 16 vCPUs (AMD EPYC)"}, {"method": "HSE06", "program": "VASP 6.6.1", "values": {"volume": 25.38, "a": 5.44, "b": 3.76, "c": 9.998, "β": 96.93}, "minus_measured": {"volume": 1.49, "a": 0.03, "b": -0.01, "c": 0.548, "β": -0.57}, "volume_above_measured_percent": 6.2}, {"method": "HSE06+D3", "program": "our DFT code", "values": {"volume": 22.43, "a": 5.297, "b": 3.705, "c": 9.223, "β": 97.46}, "minus_measured": {"volume": -1.46, "a": -0.113, "b": -0.065, "c": -0.227, "β": -0.04}, "volume_above_measured_percent": -6.1, "vCPU_hours": 0.89, "longest_run": "Our DFT code, HSE06+D3 relaxation (8 atoms, 50 k-points, 7 steps): 55 s on 16 vCPUs (Intel Xeon)"}, {"method": "HSEsol", "program": "our DFT code", "values": {"volume": 23.78, "a": 5.38, "b": 3.726, "c": 9.573, "β": 97.58}, "minus_measured": {"volume": -0.11, "a": -0.03, "b": -0.044, "c": 0.123, "β": 0.08}, "volume_above_measured_percent": -0.4, "vCPU_hours": 6.7, "longest_run": "Our DFT code, HSEsol relaxation (8 atoms, 40 k-points, 7 steps): 20 min on 16 vCPUs (Intel Xeon)"}, {"method": "PBE0", "program": "our DFT code", "values": {"volume": 25.77, "a": 5.479, "b": 3.761, "c": 10.085, "β": 97.25}, "minus_measured": {"volume": 1.88, "a": 0.069, "b": -0.009, "c": 0.635, "β": -0.25}, "volume_above_measured_percent": 7.9, "vCPU_hours": 2.1, "longest_run": "Our DFT code, PBE0 relaxation (8 atoms, 40 k-points, 8 steps): 6.1 min on 16 vCPUs (Intel Xeon)"}, {"method": "r²SCAN0", "program": "our DFT code", "values": {"volume": 24.89, "a": 5.483, "b": 3.765, "c": 9.731, "β": 97.71}, "minus_measured": {"volume": 1.0, "a": 0.073, "b": -0.005, "c": 0.281, "β": 0.21}, "volume_above_measured_percent": 4.2, "vCPU_hours": 0.9, "longest_run": "Our DFT code, r²SCAN0 relaxation (8 atoms, 40 k-points, 6 steps): 86 s on 16 vCPUs (Intel Xeon)"}, {"method": "r²SCANh", "program": "our DFT code", "values": {"volume": 25.01, "a": 5.495, "b": 3.773, "c": 9.738, "β": 97.66}, "minus_measured": {"volume": 1.12, "a": 0.085, "b": 0.003, "c": 0.288, "β": 0.16}, "volume_above_measured_percent": 4.7, "vCPU_hours": 1.9, "longest_run": "Our DFT code, r²SCANh relaxation (8 atoms, 40 k-points, 5 steps): 5.3 min on 16 vCPUs (Intel Xeon)"}]}, "without_a_value": [{"methods": ["AM05 in VASP"], "why": "It gave no result. The electrons did not reach self-consistency."}], "notes_on_the_results": {"notes_on_several_methods": [{"methods": ["BLYP", "revPBE", "RPBE", "B3LYP"], "note": "Its layers, chains or molecules are all but unbound in this functional, so its volume probably depends on where the relaxation stopped."}]}}